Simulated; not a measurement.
{"formula": "ZrN", "space_group": "Fm-3m", "property": "formation and cohesive energy", "units": {"formation energy": "eV per atom", "cohesive energy": "eV per atom"}, "notes": ["A measured enthalpy of formation is usually for about 298 K, and from the elements in their standard states. It includes zero-point motion and the heat that the compound and its elements take up from 0 K, which a calculated formation energy leaves out.", "The measured volume is a single paper's, mostly at room temperature, and other papers' can differ from it by 1 or 2%.", "Where a quantity has two measured values, the differences are from the first that is of the same thing as the calculation.", "The starting structure is a measured one from the Crystallography Open Database, with 2 atoms in the primitive cell.", "A method without structure_from relaxed the crystal itself. Its time sums all of its runs on this crystal, with any search of magnetic orders. A method with structure_from starts from that ground state, whose runs its time leaves out, and so does one with relaxed_again_from, which then relaxes the crystal by its own method. Runs on elements and free atoms, which many crystals share, are mostly left out too. Machines differ, so like runs' times can differ severalfold. K-points are counted before symmetry."], "measured": [{"quantity": "enthalpy of formation", "value": -1.893, "conditions": "at 298 K, taken here to be of the form with space group Fm-3m", "source": "quoted by Friedrich and Curtarolo, arXiv:2310.18187, 2023"}, {"quantity": "enthalpy of formation", "value": -1.928, "conditions": "at 298 K, by combustion calorimetry, taken here to be of the form with space group Fm-3m", "source": "quoted by Ushakov et al., Materials, 2019"}, {"quantity": "cohesive energy", "value": 7.45, "conditions": "as an enthalpy, which we made from the first enthalpy of formation above and the elements' measured enthalpies of atomisation at 298 K", "source": "for the elements, McBride et al., NASA Glenn Coefficients for Calculating Thermodynamic Properties of Individual Species, 2002; Cox et al., CODATA Key Values for Thermodynamics, 1989", "remark": "Vibrations, and the free atoms' spin–orbit coupling, usually put such a value below the cohesive energy that is calculated without them, most of all with light or with heavy elements."}], "calculated": {"learned potentials": [{"method": "MACE-MPA-0 (a learned potential that was trained on PBE), at its own relaxed structure and not DFT's", "program": "UPET 0.3.1; MACE 0.3.16; ASE 3.30", "values": {"formation energy": -1.686}, "minus_measured": {"formation energy": 0.207}, "vCPU_hours": 0.27, "longest_run": "The learned potentials MACE-MPA-0, PET-MAD, PET-OMat and PET-OMATPES, relaxation in each (8 atoms): 36 s on 4 vCPUs (AMD EPYC)", "time_is_shared_with": ["PET-MAD", "PET-OMATPES", "PET-OMat"]}, {"method": "PET-MAD (a learned potential that was trained on r²SCAN), at its own relaxed structure and not DFT's", "program": "UPET 0.3.1; MACE 0.3.16; ASE 3.30", "values": {"formation energy": -1.948}, "minus_measured": {"formation energy": -0.055}, "vCPU_hours": 0.27, "longest_run": "The learned potentials MACE-MPA-0, PET-MAD, PET-OMat and PET-OMATPES, relaxation in each (8 atoms): 36 s on 4 vCPUs (AMD EPYC)", "time_is_shared_with": ["PET-OMATPES", "PET-OMat", "MACE-MPA-0"]}, {"method": "PET-OMat (a learned potential that was trained on PBE), at its own relaxed structure and not DFT's", "program": "UPET 0.3.1; MACE 0.3.16; ASE 3.30", "values": {"formation energy": -1.757}, "minus_measured": {"formation energy": 0.136}, "vCPU_hours": 0.27, "longest_run": "The learned potentials MACE-MPA-0, PET-MAD, PET-OMat and PET-OMATPES, relaxation in each (8 atoms): 36 s on 4 vCPUs (AMD EPYC)", "time_is_shared_with": ["PET-MAD", "PET-OMATPES", "MACE-MPA-0"]}, {"method": "PET-OMATPES (a learned potential that was trained on r²SCAN), at its own relaxed structure and not DFT's", "program": "UPET 0.3.1; MACE 0.3.16; ASE 3.30", "values": {"formation energy": -1.945}, "minus_measured": {"formation energy": -0.052}, "vCPU_hours": 0.27, "longest_run": "The learned potentials MACE-MPA-0, PET-MAD, PET-OMat and PET-OMATPES, relaxation in each (8 atoms): 36 s on 4 vCPUs (AMD EPYC)", "time_is_shared_with": ["PET-MAD", "PET-OMat", "MACE-MPA-0"]}], "the local density approximation": [{"method": "LDA", "program": "our DFT code", "notes": ["Its PAW files were made for PBE, and in tests two programs' LDA formation energies typically differed by 0.01 eV per atom, and by 0.02 in oxides."], "values": {"formation energy": -2.143}, "minus_measured": {"formation energy": -0.25}, "volume_above_measured_percent": -3.5, "vCPU_hours": 0.012, "longest_run": "Our DFT code, LDA relaxation (2 atoms, 16×16×16 k-mesh, 4 steps): 3 s on 4 vCPUs (AMD EPYC)"}], "GGAs": [{"method": "BLYP", "program": "our DFT code", "values": {"formation energy": -1.661}, "minus_measured": {"formation energy": 0.232}, "volume_above_measured_percent": 4.6, "vCPU_hours": 0.019, "longest_run": "Our DFT code, BLYP relaxation (2 atoms, 20×20×20 k-mesh, 4 steps): 7 s on 4 vCPUs (Intel Xeon)"}, {"method": "PBE", "program": "VASP 6.6.1", "values": {"formation energy": -1.738}, "minus_measured": {"formation energy": 0.155}, "volume_above_measured_percent": 1.1}, {"method": "PBE", "program": "our DFT code", "values": {"formation energy": -1.73}, "minus_measured": {"formation energy": 0.163}, "volume_above_measured_percent": 1.1, "vCPU_hours": 0.01, "longest_run": "Our DFT code, PBE relaxation (2 atoms, 15×15×15 k-mesh, 4 steps): 2 s on 4 vCPUs (AMD EPYC)"}, {"method": "PBEsol", "program": "our DFT code", "values": {"formation energy": -1.933}, "minus_measured": {"formation energy": -0.04}, "volume_above_measured_percent": -1.7, "vCPU_hours": 0.017, "longest_run": "Our DFT code, PBEsol relaxation (2 atoms, 21×21×21 k-mesh, 3 steps): 6 s on 4 vCPUs (Intel Xeon)"}, {"method": "PBEsol", "program": "VASP 6.6.1", "values": {"formation energy": -1.945}, "minus_measured": {"formation energy": -0.052}, "volume_above_measured_percent": -1.6}, {"method": "revPBE", "program": "our DFT code", "values": {"formation energy": -1.575}, "minus_measured": {"formation energy": 0.318}, "volume_above_measured_percent": 2.2, "vCPU_hours": 0.016, "longest_run": "Our DFT code, revPBE relaxation (2 atoms, 20×20×20 k-mesh, 4 steps): 4 s on 4 vCPUs (AMD EPYC)"}, {"method": "RPBE", "program": "our DFT code", "values": {"formation energy": -1.546}, "minus_measured": {"formation energy": 0.347}, "volume_above_measured_percent": 2.7, "vCPU_hours": 0.014, "longest_run": "Our DFT code, RPBE relaxation (2 atoms, 15×15×15 k-mesh, 5 steps): 3 s on 4 vCPUs (AMD EPYC)"}], "GGAs with dispersion forces": [{"method": "BEEF-vdW", "program": "VASP 6.6.1", "values": {"formation energy": -1.664}, "minus_measured": {"formation energy": 0.229}, "volume_above_measured_percent": 1.6}, {"method": "optB86b-vdW", "program": "VASP 6.6.1", "values": {"formation energy": -1.968}, "minus_measured": {"formation energy": -0.075}, "volume_above_measured_percent": -0.1}, {"method": "optB88-vdW", "program": "VASP 6.6.1", "values": {"formation energy": -1.963}, "minus_measured": {"formation energy": -0.07}, "volume_above_measured_percent": 1.1}, {"method": "PBE+D3", "program": "our DFT code", "values": {"formation energy": -1.887}, "minus_measured": {"formation energy": 0.006}, "volume_above_measured_percent": -1.2, "vCPU_hours": 0.017, "longest_run": "Our DFT code, PBE+D3 relaxation (2 atoms, 21×21×21 k-mesh, 4 steps): 4 s on 4 vCPUs (AMD EPYC)"}, {"method": "rev-vdW-DF2", "program": "VASP 6.6.1", "values": {"formation energy": -1.944}, "minus_measured": {"formation energy": -0.051}, "volume_above_measured_percent": 0.0}, {"method": "revPBE+D3", "program": "our DFT code", "values": {"formation energy": -1.883}, "minus_measured": {"formation energy": 0.01}, "volume_above_measured_percent": -2.2, "vCPU_hours": 0.023, "longest_run": "Our DFT code, revPBE+D3 relaxation (2 atoms, 21×21×21 k-mesh, 4 steps): 7 s on 4 vCPUs (Intel Xeon)"}, {"method": "rVV10", "program": "VASP 6.6.1", "values": {"formation energy": -1.784}, "minus_measured": {"formation energy": 0.109}, "volume_above_measured_percent": 3.5}, {"method": "vdW-DF-cx", "program": "VASP 6.6.1", "values": {"formation energy": -1.982}, "minus_measured": {"formation energy": -0.089}, "volume_above_measured_percent": -1.0}, {"method": "vdW-DF2", "program": "VASP 6.6.1", "values": {"formation energy": -1.699}, "minus_measured": {"formation energy": 0.194}, "volume_above_measured_percent": 7.1}, {"method": "vdW-DF3-opt2", "program": "VASP 6.6.1", "values": {"formation energy": -1.982}, "minus_measured": {"formation energy": -0.089}, "volume_above_measured_percent": -0.3}, {"method": "BEEF-vdW, with its ensemble's spread", "program": "VASP 6.6.1", "relaxed_again_from": "r²SCAN", "uncertainty_of_the_calculation": {"formation energy": 0.24}, "values": {"formation energy": -1.664}, "minus_measured": {"formation energy": 0.229}}], "meta-GGAs": [{"method": "LAK", "program": "VASP 6.6.1", "values": {"formation energy": -1.785}, "minus_measured": {"formation energy": 0.108}, "volume_above_measured_percent": 3.2}, {"method": "MS2", "program": "VASP 6.6.1", "values": {"formation energy": -1.857}, "minus_measured": {"formation energy": 0.036}, "volume_above_measured_percent": -0.3}, {"method": "OFR2", "program": "VASP 6.6.1", "notes": ["In our tests this functional took one or more elements, which it isn't run on, to energies that seem too low by over 0.1 eV per atom. A compound could do the same."], "values": {"formation energy": -1.939}, "minus_measured": {"formation energy": -0.046}, "volume_above_measured_percent": -0.3}, {"method": "revTPSS", "program": "VASP 6.6.1", "notes": ["In our tests this functional took one or more elements, which it isn't run on, to energies that seem too low by over 0.1 eV per atom. A compound could do the same."], "values": {"formation energy": -1.869}, "minus_measured": {"formation energy": 0.024}, "volume_above_measured_percent": 0.2}, {"method": "r²SCAN", "program": "our DFT code", "notes": ["Its formation energy is from ω-Zr (space group P6/mmm, lower in r²SCAN than its usual form) and N₂ molecules."], "values": {"formation energy": -1.937, "cohesive energy": 7.18}, "minus_measured": {"formation energy": -0.044, "cohesive energy": -0.27}, "volume_above_measured_percent": 0.5, "vCPU_hours": 0.026, "longest_run": "Our DFT code, r²SCAN relaxation (2 atoms, 20×20×20 k-mesh, 4 steps): 6 s on 4 vCPUs (AMD EPYC)"}, {"method": "r²SCAN", "program": "VASP 6.6.1", "notes": ["Its formation energy is from ω-Zr (space group P6/mmm, lower in r²SCAN than its usual form) and N₂ molecules."], "values": {"formation energy": -1.942, "cohesive energy": 7.17}, "minus_measured": {"formation energy": -0.049, "cohesive energy": -0.28}, "volume_above_measured_percent": 0.5}, {"method": "r²SCAN", "program": "ABINIT 10.8.3", "notes": ["Its formation energy is from ω-Zr (space group P6/mmm, lower in r²SCAN than its usual form) and N₂ molecules.", "With this program's PAW files, the formation energies of some oxides, nitrides and fluorides lay 0.04 to 0.07 eV per atom from another program's in tests."], "values": {"formation energy": -1.935}, "minus_measured": {"formation energy": -0.042}, "volume_above_measured_percent": 0.5}, {"method": "r²SCAN+D3", "program": "our DFT code", "values": {"formation energy": -2.012}, "minus_measured": {"formation energy": -0.119}, "volume_above_measured_percent": -0.5, "vCPU_hours": 0.028, "longest_run": "Our DFT code, r²SCAN+D3 relaxation (2 atoms, 21×21×21 k-mesh, 4 steps): 10 s on 4 vCPUs (Intel Xeon)"}, {"method": "r²SCAN+D4", "program": "our DFT code", "values": {"formation energy": -2.009}, "minus_measured": {"formation energy": -0.116}, "volume_above_measured_percent": -0.1, "vCPU_hours": 0.022, "longest_run": "Our DFT code, r²SCAN+D4 relaxation (2 atoms, 21×21×21 k-mesh, 4 steps): 5 s on 4 vCPUs (AMD EPYC)"}, {"method": "r²SCAN+rVV10", "program": "our DFT code", "notes": ["Its formation energy is from ω-Zr (space group P6/mmm, lower in r²SCAN+rVV10 than its usual form) and N₂ molecules."], "values": {"formation energy": -2.019, "cohesive energy": 7.41}, "minus_measured": {"formation energy": -0.126, "cohesive energy": -0.04}, "volume_above_measured_percent": 0.0, "vCPU_hours": 0.021, "longest_run": "Our DFT code, r²SCAN+rVV10 relaxation (2 atoms, 15×15×15 k-mesh, 5 steps): 5 s on 4 vCPUs (AMD EPYC)"}, {"method": "r²SCAN-L", "program": "VASP 6.6.1", "notes": ["In our tests this functional took one or more elements, which it isn't run on, to energies that seem too low by over 0.1 eV per atom. A compound could do the same."], "values": {"formation energy": -1.853}, "minus_measured": {"formation energy": 0.04}, "volume_above_measured_percent": 0.6}, {"method": "SCAN", "program": "VASP 6.6.1", "values": {"formation energy": -1.96}, "minus_measured": {"formation energy": -0.067}, "volume_above_measured_percent": 0.4}], "hybrid functionals": [{"method": "B3LYP", "program": "our DFT code", "values": {"formation energy": -1.775}, "minus_measured": {"formation energy": 0.118}, "volume_above_measured_percent": 2.0, "vCPU_hours": 0.33, "longest_run": "Our DFT code, B3LYP relaxation (2 atoms, 12×12×12 k-mesh, 4 steps): 66 s on 16 vCPUs (AMD EPYC)"}, {"method": "HSE06", "program": "our DFT code", "values": {"formation energy": -1.85}, "minus_measured": {"formation energy": 0.043}, "volume_above_measured_percent": -1.1, "vCPU_hours": 0.58, "longest_run": "Our DFT code, HSE06 relaxation (2 atoms, 12×12×12 k-mesh, 4 steps): 2.0 min on 16 vCPUs (Intel Xeon)"}, {"method": "HSE06", "program": "VASP 6.6.1", "values": {"formation energy": -1.861}, "minus_measured": {"formation energy": 0.032}, "volume_above_measured_percent": -1.1}, {"method": "HSE06+D3", "program": "our DFT code", "values": {"formation energy": -2.021}, "minus_measured": {"formation energy": -0.128}, "volume_above_measured_percent": -4.0, "vCPU_hours": 0.88, "longest_run": "Our DFT code, HSE06+D3 relaxation (2 atoms, 12×12×12 k-mesh, 5 steps): 3.1 min on 16 vCPUs (Intel Xeon)"}, {"method": "HSEsol", "program": "our DFT code", "values": {"formation energy": -1.994}, "minus_measured": {"formation energy": -0.101}, "volume_above_measured_percent": -2.7, "vCPU_hours": 0.53, "longest_run": "Our DFT code, HSEsol relaxation (2 atoms, 12×12×12 k-mesh, 5 steps): 1.9 min on 16 vCPUs (Intel Xeon)"}, {"method": "PBE0", "program": "our DFT code", "values": {"formation energy": -1.833}, "minus_measured": {"formation energy": 0.06}, "volume_above_measured_percent": -1.0, "vCPU_hours": 0.29, "longest_run": "Our DFT code, PBE0 relaxation (2 atoms, 12×12×12 k-mesh, 4 steps): 55 s on 16 vCPUs (AMD EPYC)"}, {"method": "r²SCAN0", "program": "our DFT code", "values": {"formation energy": -1.948}, "minus_measured": {"formation energy": -0.055}, "volume_above_measured_percent": -1.0, "vCPU_hours": 0.46, "longest_run": "Our DFT code, r²SCAN0 relaxation (2 atoms, 12×12×12 k-mesh, 4 steps): 94 s on 16 vCPUs (Intel Xeon)"}, {"method": "r²SCANh", "program": "our DFT code", "values": {"formation energy": -1.944}, "minus_measured": {"formation energy": -0.051}, "volume_above_measured_percent": -0.1, "vCPU_hours": 0.5, "longest_run": "Our DFT code, r²SCANh relaxation (2 atoms, 12×12×12 k-mesh, 4 steps): 1.7 min on 16 vCPUs (AMD EPYC)"}], "the RPA": [{"method": "RPA", "program": "VASP 6.6.1", "structure_from": "r²SCAN", "qualified_as": {"formation energy": "from hcp Zr"}, "uncertainty_of_the_calculation": {"formation energy": 0.03, "cohesive energy": 0.14}, "notes": ["The RPA's orbitals, r²SCAN's and not PBEsol's, were chosen here partly because they matched measured energies and volumes slightly better, in tests that may have included this crystal."], "values": {"formation energy": -1.85, "cohesive energy": 7.2}, "minus_measured": {"formation energy": 0.04, "cohesive energy": -0.25}}]}, "without_a_value": [{"methods": ["AM05 in VASP"], "why": "It gave no result. The electrons did not reach self-consistency."}, {"methods": ["AFQMC on cohesion, on r²SCAN in our DFT code"], "why": "Our set-up doesn't run it: As it's set up here, AFQMC walks closed shells at one k-point, so it takes only an insulator without moments, and this crystal isn't one."}, {"methods": ["diffusion Monte Carlo on cohesion, on r²SCAN in our DFT code"], "why": "Our set-up doesn't run it: As it's set up here, diffusion Monte Carlo takes only an insulator without moments, and this crystal isn't one."}]}